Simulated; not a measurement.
{"formula": "HfC", "space_group": "Fm-3m", "property": "stiffness", "units": {"bulk modulus": "GPa", "isotropic shear modulus": "GPa", "isotropic Young's modulus": "GPa", "elastic constant C₁₁": "GPa", "elastic constant C₄₄": "GPa", "hardness": "GPa"}, "notes": ["Crystals usually soften as they warm, so a modulus that is measured at room temperature tends to lie below the true one at 0 K.", "A hardness depends on the load, and on the sample's defects and grain size.", "The starting structure is a calculated one from the Materials Project, with 2 atoms in the primitive cell.", "A method without structure_from relaxed the crystal itself. Its time sums all of its runs on this crystal, with any search of magnetic orders. A method with structure_from starts from that ground state, whose runs its time leaves out, and so does one with relaxed_again_from, which then relaxes the crystal by its own method. Runs on elements and free atoms, which many crystals share, are mostly left out too. Machines differ, so like runs' times can differ severalfold. K-points are counted before symmetry."], "notes_on_several_methods": [{"methods": ["B3LYP", "PBE0", "r²SCAN0", "r²SCANh"], "note": "With unscreened exchange a metal's shear constants may be further off."}], "caution": "Some of these results are doubtful; see the notes after them.", "measured": [{"quantity": "bulk modulus", "value": 242, "conditions": "at room temperature", "source": "quoted by Lu et al., Acta Materialia, 2007"}, {"quantity": "isotropic shear modulus", "value": 195, "conditions": "at room temperature", "source": "quoted by Lu et al., Acta Materialia, 2007"}, {"quantity": "isotropic Young's modulus", "value": 461, "conditions": "at room temperature", "source": "quoted by Lu et al., Acta Materialia, 2007"}, {"quantity": "isotropic Poisson's ratio", "value": 0.166, "conditions": "at 298 K, on a sample of 5% porosity", "source": "quoted by Kral et al., Journal of Alloys and Compounds, 1998"}, {"quantity": "elastic constant C₁₁", "value": 500, "source": "quoted by Zeng et al., arXiv:1309.6516, 2013"}, {"quantity": "elastic constant C₄₄", "value": 180, "source": "quoted by Zeng et al., arXiv:1309.6516, 2013"}, {"quantity": "hardness", "value": 26.1, "conditions": "on a bulk sample", "source": "quoted by Magnuson et al., arXiv:2112.14099, 2021"}], "calculated": {"learned potentials": [{"method": "PET-MAD, Reuss's bound at 300 K, on a structure that the potential relaxed and DFT didn't", "program": "the learned potential PET-MAD", "relaxed_again_from": "r²SCAN", "calculation": "quasi-harmonic phonons in a learned potential", "values": {"bulk modulus": 212}, "details": {"bulk modulus": "and 218.7 at 0 K without vibrations"}, "minus_measured": {"bulk modulus": -30}, "vCPU_hours": 0.051, "longest_run": "The learned potential PET-MAD, relaxation, and quasi-harmonic phonons in supercells (2-atom unit cell): 36 s on 4 vCPUs (AMD EPYC)"}, {"method": "PET-OMAD, Reuss's bound at 300 K, on a structure that the potential relaxed and DFT didn't", "program": "the learned potential PET-OMAD", "relaxed_again_from": "r²SCAN", "calculation": "quasi-harmonic phonons in a learned potential", "values": {"bulk modulus": 229}, "details": {"bulk modulus": "and 234.6 at 0 K without vibrations"}, "minus_measured": {"bulk modulus": -13}, "vCPU_hours": 0.033, "longest_run": "The learned potential PET-OMAD, relaxation, and quasi-harmonic phonons in supercells (2-atom unit cell): 21 s on 4 vCPUs (AMD EPYC)"}, {"method": "PET-OMat, Reuss's bound at 300 K, on a structure that the potential relaxed and DFT didn't", "program": "the learned potential PET-OMat", "relaxed_again_from": "r²SCAN", "calculation": "quasi-harmonic phonons in a learned potential", "values": {"bulk modulus": 231}, "details": {"bulk modulus": "and 235.6 at 0 K without vibrations"}, "minus_measured": {"bulk modulus": -11}, "vCPU_hours": 0.041, "longest_run": "The learned potential PET-OMat, relaxation, and quasi-harmonic phonons in supercells (2-atom unit cell): 29 s on 4 vCPUs (AMD EPYC)"}], "the local density approximation": [{"method": "LDA", "program": "our DFT code", "structure_from": "LDA", "calculation": "small strains", "values": {"bulk modulus": 262, "isotropic shear modulus": 198, "isotropic Young's modulus": 475, "isotropic Poisson's ratio": 0.198, "elastic constant C₁₁": 570, "elastic constant C₄₄": 179}, "minus_measured": {"bulk modulus": 20, "isotropic shear modulus": 3, "isotropic Young's modulus": 14, "isotropic Poisson's ratio": 0.032, "elastic constant C₁₁": 70, "elastic constant C₄₄": -1}, "vCPU_hours": 0.049, "longest_run": "Our DFT code, LDA relaxation in a fixed cell for the elastic constants (2 atoms, 25×25×25 k-mesh, 1 step): 7 s on 16 vCPUs (Intel Xeon)"}], "GGAs": [{"method": "AM05", "program": "VASP 6.6.1", "structure_from": "AM05", "calculation": "small strains", "values": {"bulk modulus": 255, "isotropic shear modulus": 191, "isotropic Young's modulus": 459, "isotropic Poisson's ratio": 0.2, "elastic constant C₁₁": 552, "elastic constant C₄₄": 173}, "minus_measured": {"bulk modulus": 13, "isotropic shear modulus": -4, "isotropic Young's modulus": -2, "isotropic Poisson's ratio": 0.034, "elastic constant C₁₁": 52, "elastic constant C₄₄": -7}}, {"method": "BLYP", "program": "our DFT code", "structure_from": "BLYP", "calculation": "small strains", "values": {"bulk modulus": 220, "isotropic shear modulus": 170, "isotropic Young's modulus": 406, "isotropic Poisson's ratio": 0.193, "elastic constant C₁₁": 451, "elastic constant C₄₄": 169}, "minus_measured": {"bulk modulus": -22, "isotropic shear modulus": -25, "isotropic Young's modulus": -55, "isotropic Poisson's ratio": 0.027, "elastic constant C₁₁": -49, "elastic constant C₄₄": -11}, "vCPU_hours": 0.04, "longest_run": "Our DFT code, BLYP relaxation in a fixed cell for the elastic constants (2 atoms, 25×25×25 k-mesh, 1 step): 5 s on 16 vCPUs (AMD EPYC)"}, {"method": "PBE", "program": "our DFT code", "structure_from": "PBE", "calculation": "small strains", "values": {"bulk modulus": 235, "isotropic shear modulus": 182, "isotropic Young's modulus": 433, "isotropic Poisson's ratio": 0.192, "elastic constant C₁₁": 499, "elastic constant C₄₄": 171}, "minus_measured": {"bulk modulus": -7, "isotropic shear modulus": -13, "isotropic Young's modulus": -28, "isotropic Poisson's ratio": 0.026, "elastic constant C₁₁": -1, "elastic constant C₄₄": -9}, "vCPU_hours": 0.049, "longest_run": "Our DFT code, PBE relaxation in a fixed cell for the elastic constants (2 atoms, 25×25×25 k-mesh, 1 step): 6 s on 16 vCPUs (AMD EPYC)"}, {"method": "PBEsol", "program": "our DFT code", "structure_from": "PBEsol", "calculation": "small strains", "values": {"bulk modulus": 249, "isotropic shear modulus": 191, "isotropic Young's modulus": 456, "isotropic Poisson's ratio": 0.195, "elastic constant C₁₁": 540, "elastic constant C₄₄": 174}, "minus_measured": {"bulk modulus": 7, "isotropic shear modulus": -4, "isotropic Young's modulus": -5, "isotropic Poisson's ratio": 0.029, "elastic constant C₁₁": 40, "elastic constant C₄₄": -6}, "vCPU_hours": 0.04, "longest_run": "Our DFT code, PBEsol relaxation in a fixed cell for the elastic constants (2 atoms, 25×25×25 k-mesh, 1 step): 5 s on 16 vCPUs (AMD EPYC)"}, {"method": "PBEsol, Reuss's bound at 300 K, on the crystal relaxed again in that", "program": "Our DFT code; the learned potential PET-OMAD; the learned potential PET-MAD; the learned potential PET-OMat", "relaxed_again_from": "r²SCAN", "calculation": "quasi-harmonic phonons", "notes": ["Learned potentials only chose its wavevectors and screened its stability."], "values": {"bulk modulus": 242}, "details": {"bulk modulus": "and 248.4 at 0 K without vibrations"}, "minus_measured": {"bulk modulus": 0}, "vCPU_hours": 0.41, "longest_run": "Our DFT code, PBEsol single point (8 atoms, 300 k-points): 38 s on 4 vCPUs (Intel Xeon)"}, {"method": "revPBE", "program": "our DFT code", "structure_from": "revPBE", "calculation": "small strains", "values": {"bulk modulus": 227, "isotropic shear modulus": 178, "isotropic Young's modulus": 423, "isotropic Poisson's ratio": 0.19, "elastic constant C₁₁": 481, "elastic constant C₄₄": 170}, "minus_measured": {"bulk modulus": -15, "isotropic shear modulus": -17, "isotropic Young's modulus": -38, "isotropic Poisson's ratio": 0.024, "elastic constant C₁₁": -19, "elastic constant C₄₄": -10}, "vCPU_hours": 0.036, "longest_run": "Our DFT code, revPBE relaxation in a fixed cell for the elastic constants (2 atoms, 25×25×25 k-mesh, 1 step): 4 s on 16 vCPUs (AMD EPYC)"}, {"method": "RPBE", "program": "our DFT code", "structure_from": "RPBE", "calculation": "small strains", "values": {"bulk modulus": 225, "isotropic shear modulus": 176, "isotropic Young's modulus": 419, "isotropic Poisson's ratio": 0.189, "elastic constant C₁₁": 474, "elastic constant C₄₄": 169}, "minus_measured": {"bulk modulus": -17, "isotropic shear modulus": -19, "isotropic Young's modulus": -42, "isotropic Poisson's ratio": 0.023, "elastic constant C₁₁": -26, "elastic constant C₄₄": -11}, "vCPU_hours": 0.053, "longest_run": "Our DFT code, RPBE relaxation in a fixed cell for the elastic constants (2 atoms, 25×25×25 k-mesh, 1 step): 7 s on 16 vCPUs (Intel Xeon)"}], "GGAs with dispersion forces": [{"method": "BEEF-vdW", "program": "VASP 6.6.1", "structure_from": "BEEF-vdW", "calculation": "small strains", "values": {"bulk modulus": 241, "isotropic shear modulus": 184, "isotropic Young's modulus": 440, "isotropic Poisson's ratio": 0.196, "elastic constant C₁₁": 517, "elastic constant C₄₄": 170}, "minus_measured": {"bulk modulus": -1, "isotropic shear modulus": -11, "isotropic Young's modulus": -21, "isotropic Poisson's ratio": 0.03, "elastic constant C₁₁": 17, "elastic constant C₄₄": -10}}, {"method": "optB86b-vdW", "program": "VASP 6.6.1", "structure_from": "optB86b-vdW", "calculation": "small strains", "values": {"bulk modulus": 249, "isotropic shear modulus": 188, "isotropic Young's modulus": 450, "isotropic Poisson's ratio": 0.199, "elastic constant C₁₁": 536, "elastic constant C₄₄": 171}, "minus_measured": {"bulk modulus": 7, "isotropic shear modulus": -7, "isotropic Young's modulus": -11, "isotropic Poisson's ratio": 0.033, "elastic constant C₁₁": 36, "elastic constant C₄₄": -9}}, {"method": "optB88-vdW", "program": "VASP 6.6.1", "structure_from": "optB88-vdW", "calculation": "small strains", "values": {"bulk modulus": 244, "isotropic shear modulus": 184, "isotropic Young's modulus": 442, "isotropic Poisson's ratio": 0.198, "elastic constant C₁₁": 519, "elastic constant C₄₄": 171}, "minus_measured": {"bulk modulus": 2, "isotropic shear modulus": -11, "isotropic Young's modulus": -19, "isotropic Poisson's ratio": 0.032, "elastic constant C₁₁": 19, "elastic constant C₄₄": -9}}, {"method": "PBE+D3", "program": "our DFT code", "structure_from": "PBE+D3", "calculation": "small strains", "values": {"bulk modulus": 244, "isotropic shear modulus": 190, "isotropic Young's modulus": 453, "isotropic Poisson's ratio": 0.19, "elastic constant C₁₁": 533, "elastic constant C₄₄": 175}, "minus_measured": {"bulk modulus": 2, "isotropic shear modulus": -5, "isotropic Young's modulus": -8, "isotropic Poisson's ratio": 0.024, "elastic constant C₁₁": 33, "elastic constant C₄₄": -5}, "vCPU_hours": 0.044, "longest_run": "Our DFT code, PBE+D3 relaxation in a fixed cell for the elastic constants (2 atoms, 25×25×25 k-mesh, 1 step): 7 s on 16 vCPUs (AMD EPYC)"}, {"method": "rev-vdW-DF2", "program": "VASP 6.6.1", "structure_from": "rev-vdW-DF2", "calculation": "small strains", "values": {"bulk modulus": 248, "isotropic shear modulus": 187, "isotropic Young's modulus": 449, "isotropic Poisson's ratio": 0.198, "elastic constant C₁₁": 534, "elastic constant C₄₄": 171}, "minus_measured": {"bulk modulus": 6, "isotropic shear modulus": -8, "isotropic Young's modulus": -12, "isotropic Poisson's ratio": 0.032, "elastic constant C₁₁": 34, "elastic constant C₄₄": -9}}, {"method": "revPBE+D3", "program": "our DFT code", "structure_from": "revPBE+D3", "calculation": "small strains", "values": {"bulk modulus": 245, "isotropic shear modulus": 194, "isotropic Young's modulus": 460, "isotropic Poisson's ratio": 0.186, "elastic constant C₁₁": 543, "elastic constant C₄₄": 176}, "minus_measured": {"bulk modulus": 3, "isotropic shear modulus": -1, "isotropic Young's modulus": -1, "isotropic Poisson's ratio": 0.02, "elastic constant C₁₁": 43, "elastic constant C₄₄": -4}, "vCPU_hours": 0.044, "longest_run": "Our DFT code, revPBE+D3 relaxation in a fixed cell for the elastic constants (2 atoms, 25×25×25 k-mesh, 1 step): 6 s on 16 vCPUs (AMD EPYC)"}, {"method": "rVV10", "program": "VASP 6.6.1", "structure_from": "rVV10", "calculation": "small strains", "values": {"bulk modulus": 235, "isotropic shear modulus": 177, "isotropic Young's modulus": 424, "isotropic Poisson's ratio": 0.199, "elastic constant C₁₁": 495, "elastic constant C₄₄": 166}, "minus_measured": {"bulk modulus": -7, "isotropic shear modulus": -18, "isotropic Young's modulus": -37, "isotropic Poisson's ratio": 0.033, "elastic constant C₁₁": -5, "elastic constant C₄₄": -14}}, {"method": "vdW-DF-cx", "program": "VASP 6.6.1", "structure_from": "vdW-DF-cx", "calculation": "small strains", "values": {"bulk modulus": 253, "isotropic shear modulus": 190, "isotropic Young's modulus": 456, "isotropic Poisson's ratio": 0.199, "elastic constant C₁₁": 549, "elastic constant C₄₄": 171}, "minus_measured": {"bulk modulus": 11, "isotropic shear modulus": -5, "isotropic Young's modulus": -5, "isotropic Poisson's ratio": 0.033, "elastic constant C₁₁": 49, "elastic constant C₄₄": -9}}, {"method": "vdW-DF2", "program": "VASP 6.6.1", "structure_from": "vdW-DF2", "calculation": "small strains", "values": {"bulk modulus": 217, "isotropic shear modulus": 166, "isotropic Young's modulus": 397, "isotropic Poisson's ratio": 0.195, "elastic constant C₁₁": 445, "elastic constant C₄₄": 163}, "minus_measured": {"bulk modulus": -25, "isotropic shear modulus": -29, "isotropic Young's modulus": -64, "isotropic Poisson's ratio": 0.029, "elastic constant C₁₁": -55, "elastic constant C₄₄": -17}}, {"method": "vdW-DF3-opt2", "program": "VASP 6.6.1", "structure_from": "vdW-DF3-opt2", "calculation": "small strains", "values": {"bulk modulus": 250, "isotropic shear modulus": 188, "isotropic Young's modulus": 451, "isotropic Poisson's ratio": 0.199, "elastic constant C₁₁": 539, "elastic constant C₄₄": 171}, "minus_measured": {"bulk modulus": 8, "isotropic shear modulus": -7, "isotropic Young's modulus": -10, "isotropic Poisson's ratio": 0.033, "elastic constant C₁₁": 39, "elastic constant C₄₄": -9}}], "meta-GGAs": [{"method": "LAK", "program": "VASP 6.6.1", "structure_from": "LAK", "calculation": "small strains", "values": {"bulk modulus": 249, "isotropic shear modulus": 198, "isotropic Young's modulus": 470, "isotropic Poisson's ratio": 0.185, "elastic constant C₁₁": 532, "elastic constant C₄₄": 190}, "minus_measured": {"bulk modulus": 7, "isotropic shear modulus": 3, "isotropic Young's modulus": 9, "isotropic Poisson's ratio": 0.019, "elastic constant C₁₁": 32, "elastic constant C₄₄": 10}}, {"method": "MS2", "program": "VASP 6.6.1", "structure_from": "MS2", "calculation": "small strains", "values": {"bulk modulus": 258, "isotropic shear modulus": 196, "isotropic Young's modulus": 470, "isotropic Poisson's ratio": 0.196, "elastic constant C₁₁": 557, "elastic constant C₄₄": 180}, "minus_measured": {"bulk modulus": 16, "isotropic shear modulus": 1, "isotropic Young's modulus": 9, "isotropic Poisson's ratio": 0.03, "elastic constant C₁₁": 57, "elastic constant C₄₄": 0}}, {"method": "OFR2", "program": "VASP 6.6.1", "structure_from": "OFR2", "calculation": "small strains", "values": {"bulk modulus": 249, "isotropic shear modulus": 189, "isotropic Young's modulus": 453, "isotropic Poisson's ratio": 0.197, "elastic constant C₁₁": 528, "elastic constant C₄₄": 177}, "minus_measured": {"bulk modulus": 7, "isotropic shear modulus": -6, "isotropic Young's modulus": -8, "isotropic Poisson's ratio": 0.031, "elastic constant C₁₁": 28, "elastic constant C₄₄": -3}}, {"method": "revTPSS", "program": "VASP 6.6.1", "structure_from": "revTPSS", "calculation": "small strains", "values": {"bulk modulus": 249, "isotropic shear modulus": 191, "isotropic Young's modulus": 455, "isotropic Poisson's ratio": 0.195, "elastic constant C₁₁": 545, "elastic constant C₄₄": 172}, "minus_measured": {"bulk modulus": 7, "isotropic shear modulus": -4, "isotropic Young's modulus": -6, "isotropic Poisson's ratio": 0.029, "elastic constant C₁₁": 45, "elastic constant C₄₄": -8}}, {"method": "r²SCAN", "program": "our DFT code", "structure_from": "r²SCAN", "calculation": "small strains", "values": {"bulk modulus": 246, "isotropic shear modulus": 195, "isotropic Young's modulus": 463, "isotropic Poisson's ratio": 0.186, "elastic constant C₁₁": 520, "elastic constant C₄₄": 188}, "minus_measured": {"bulk modulus": 4, "isotropic shear modulus": 0, "isotropic Young's modulus": 2, "isotropic Poisson's ratio": 0.02, "elastic constant C₁₁": 20, "elastic constant C₄₄": 8}, "vCPU_hours": 0.13, "longest_run": "Our DFT code, r²SCAN relaxation in a fixed cell for the elastic constants (2 atoms, 25×25×25 k-mesh, 1 step): 15 s on 16 vCPUs (AMD EPYC)"}, {"method": "r²SCAN", "program": "VASP 6.6.1", "structure_from": "r²SCAN", "calculation": "small strains", "values": {"bulk modulus": 253, "isotropic shear modulus": 197, "isotropic Young's modulus": 468, "isotropic Poisson's ratio": 0.191, "elastic constant C₁₁": 534, "elastic constant C₄₄": 188}, "minus_measured": {"bulk modulus": 11, "isotropic shear modulus": 2, "isotropic Young's modulus": 7, "isotropic Poisson's ratio": 0.025, "elastic constant C₁₁": 34, "elastic constant C₄₄": 8}}, {"method": "r²SCAN+D3", "program": "our DFT code", "structure_from": "r²SCAN+D3", "calculation": "small strains", "values": {"bulk modulus": 250, "isotropic shear modulus": 199, "isotropic Young's modulus": 472, "isotropic Poisson's ratio": 0.185, "elastic constant C₁₁": 535, "elastic constant C₄₄": 190}, "minus_measured": {"bulk modulus": 8, "isotropic shear modulus": 4, "isotropic Young's modulus": 11, "isotropic Poisson's ratio": 0.019, "elastic constant C₁₁": 35, "elastic constant C₄₄": 10}, "vCPU_hours": 0.18, "longest_run": "Our DFT code, r²SCAN+D3 relaxation in a fixed cell for the elastic constants (2 atoms, 25×25×25 k-mesh, 1 step): 22 s on 16 vCPUs (Intel Xeon)"}, {"method": "r²SCAN+D4", "program": "our DFT code", "structure_from": "r²SCAN+D4", "calculation": "small strains", "values": {"bulk modulus": 248, "isotropic shear modulus": 197, "isotropic Young's modulus": 468, "isotropic Poisson's ratio": 0.185, "elastic constant C₁₁": 528, "elastic constant C₄₄": 190}, "minus_measured": {"bulk modulus": 6, "isotropic shear modulus": 2, "isotropic Young's modulus": 7, "isotropic Poisson's ratio": 0.019, "elastic constant C₁₁": 28, "elastic constant C₄₄": 10}, "vCPU_hours": 0.076, "longest_run": "Our DFT code, r²SCAN+D4 relaxation in a fixed cell for the elastic constants (2 atoms, 25×25×25 k-mesh, 1 step): 8 s on 16 vCPUs (AMD EPYC)"}, {"method": "r²SCAN+rVV10", "program": "our DFT code", "structure_from": "r²SCAN+rVV10", "calculation": "small strains", "values": {"bulk modulus": 250, "isotropic shear modulus": 198, "isotropic Young's modulus": 470, "isotropic Poisson's ratio": 0.186, "elastic constant C₁₁": 534, "elastic constant C₄₄": 189}, "minus_measured": {"bulk modulus": 8, "isotropic shear modulus": 3, "isotropic Young's modulus": 9, "isotropic Poisson's ratio": 0.02, "elastic constant C₁₁": 34, "elastic constant C₄₄": 9}, "vCPU_hours": 0.16, "longest_run": "Our DFT code, r²SCAN+rVV10 relaxation in a fixed cell for the elastic constants (2 atoms, 25×25×25 k-mesh, 1 step): 19 s on 16 vCPUs (Intel Xeon)"}, {"method": "r²SCAN, Reuss's bound at 300 K", "program": "Our DFT code; the learned potential PET-OMAD; the learned potential PET-MAD; the learned potential PET-OMat", "structure_from": "r²SCAN", "calculation": "quasi-harmonic phonons", "notes": ["Learned potentials only chose its wavevectors and screened its stability."], "values": {"bulk modulus": 239}, "details": {"bulk modulus": "and 244.9 at 0 K without vibrations"}, "minus_measured": {"bulk modulus": -3}, "vCPU_hours": 0.6, "longest_run": "Our DFT code, r²SCAN single point (8 atoms, 294 k-points): 41 s on 4 vCPUs (AMD EPYC)"}, {"method": "SCAN", "program": "VASP 6.6.1", "structure_from": "SCAN", "calculation": "small strains", "values": {"bulk modulus": 255, "isotropic shear modulus": 194, "isotropic Young's modulus": 464, "isotropic Poisson's ratio": 0.197, "elastic constant C₁₁": 539, "elastic constant C₄₄": 182}, "minus_measured": {"bulk modulus": 13, "isotropic shear modulus": -1, "isotropic Young's modulus": 3, "isotropic Poisson's ratio": 0.031, "elastic constant C₁₁": 39, "elastic constant C₄₄": 2}}], "hybrid functionals": [{"method": "B3LYP", "program": "our DFT code", "structure_from": "B3LYP", "calculation": "small strains in a hybrid", "notes": ["Our DFT code strained the relaxed crystal in B3LYP. Its stresses are corrected for a coarse k-mesh by runs of r²SCAN."], "caution": "Some of these results are doubtful; see the notes after them.", "values": {"bulk modulus": 235, "isotropic shear modulus": 191, "isotropic Young's modulus": 451, "isotropic Poisson's ratio": 0.181, "elastic constant C₁₁": 489, "elastic constant C₄₄": 192}, "minus_measured": {"bulk modulus": -7, "isotropic shear modulus": -4, "isotropic Young's modulus": -10, "isotropic Poisson's ratio": 0.015, "elastic constant C₁₁": -11, "elastic constant C₄₄": 12}, "vCPU_hours": 2.8, "longest_run": "Our DFT code, B3LYP single point for the elastic constants (2 atoms, 14×14×14 k-mesh): 4.7 min on 16 vCPUs (Intel Xeon)", "notes_on_the_results": {"notes": ["With 2,744 k-points on the coarse mesh in place of 1,728, the bulk and shear moduli are 236 and 191 GPa, and single strains' stiffnesses move by up to 1%."]}}, {"method": "HSE06", "program": "our DFT code", "structure_from": "HSE06", "calculation": "small strains in HSE06", "notes": ["Our DFT code strained the relaxed crystal in HSE06. Its stresses are corrected for a coarse k-mesh by runs of r²SCAN."], "caution": "Some of these results are doubtful; see the notes after them.", "values": {"bulk modulus": 248, "isotropic shear modulus": 202, "isotropic Young's modulus": 477, "isotropic Poisson's ratio": 0.179, "elastic constant C₁₁": 533, "elastic constant C₄₄": 195}, "minus_measured": {"bulk modulus": 6, "isotropic shear modulus": 7, "isotropic Young's modulus": 16, "isotropic Poisson's ratio": 0.013, "elastic constant C₁₁": 33, "elastic constant C₄₄": 15}, "vCPU_hours": 2.6, "longest_run": "Our DFT code, HSE06 single point for the elastic constants (2 atoms, 14×14×14 k-mesh): 4.7 min on 16 vCPUs (Intel Xeon)", "notes_on_the_results": {"notes": ["With 2,744 k-points on the coarse mesh in place of 1,728, the bulk and shear moduli are 248 and 202 GPa, and single strains' stiffnesses move by up to 1%."]}}, {"method": "HSE06+D3", "program": "our DFT code", "structure_from": "HSE06+D3", "calculation": "small strains in HSE06", "notes": ["Our DFT code strained the relaxed crystal in HSE06+D3. Its stresses are corrected for a coarse k-mesh by runs of r²SCAN+rVV10."], "caution": "Some of these results are doubtful; see the notes after them.", "values": {"bulk modulus": 261, "isotropic shear modulus": 215, "isotropic Young's modulus": 506, "isotropic Poisson's ratio": 0.176, "elastic constant C₁₁": 581, "elastic constant C₄₄": 200}, "minus_measured": {"bulk modulus": 19, "isotropic shear modulus": 20, "isotropic Young's modulus": 45, "isotropic Poisson's ratio": 0.01, "elastic constant C₁₁": 81, "elastic constant C₄₄": 20}, "vCPU_hours": 2.0, "longest_run": "Our DFT code, HSE06+D3 single point for the elastic constants (2 atoms, 14×14×14 k-mesh): 2.6 min on 16 vCPUs (Intel Xeon)", "notes_on_the_results": {"notes": ["With 2,744 k-points on the coarse mesh in place of 1,728, the bulk and shear moduli are 261 and 215 GPa, and single strains' stiffnesses move by up to 1%."]}}, {"method": "HSEsol", "program": "our DFT code", "structure_from": "HSEsol", "calculation": "small strains in a hybrid", "notes": ["Our DFT code strained the relaxed crystal in HSEsol. Its stresses are corrected for a coarse k-mesh by runs of r²SCAN."], "caution": "Some of these results are doubtful; see the notes after them.", "values": {"bulk modulus": 258, "isotropic shear modulus": 209, "isotropic Young's modulus": 493, "isotropic Poisson's ratio": 0.181, "elastic constant C₁₁": 560, "elastic constant C₄₄": 197}, "minus_measured": {"bulk modulus": 16, "isotropic shear modulus": 14, "isotropic Young's modulus": 32, "isotropic Poisson's ratio": 0.015, "elastic constant C₁₁": 60, "elastic constant C₄₄": 17}, "vCPU_hours": 2.3, "longest_run": "Our DFT code, HSEsol single point for the elastic constants (2 atoms, 14×14×14 k-mesh): 3.5 min on 16 vCPUs (Intel Xeon)", "notes_on_the_results": {"notes": ["With 2,744 k-points on the coarse mesh in place of 1,728, the bulk and shear moduli are 258 and 208 GPa, and single strains' stiffnesses move by up to 1%."]}}, {"method": "PBE0", "program": "our DFT code", "structure_from": "PBE0", "calculation": "small strains in a hybrid", "notes": ["Our DFT code strained the relaxed crystal in PBE0. Its stresses are corrected for a coarse k-mesh by runs of r²SCAN."], "caution": "Some of these results are doubtful; see the notes after them.", "values": {"bulk modulus": 248, "isotropic shear modulus": 205, "isotropic Young's modulus": 482, "isotropic Poisson's ratio": 0.177, "elastic constant C₁₁": 536, "elastic constant C₄₄": 198}, "minus_measured": {"bulk modulus": 6, "isotropic shear modulus": 10, "isotropic Young's modulus": 21, "isotropic Poisson's ratio": 0.011, "elastic constant C₁₁": 36, "elastic constant C₄₄": 18}, "vCPU_hours": 1.9, "longest_run": "Our DFT code, PBE0 single point for the elastic constants (2 atoms, 14×14×14 k-mesh): 3.0 min on 16 vCPUs (Intel Xeon)", "notes_on_the_results": {"notes": ["With 2,744 k-points on the coarse mesh in place of 1,728, the bulk and shear moduli are 249 and 205 GPa, and single strains' stiffnesses move by up to 1%."]}}, {"method": "r²SCAN0", "program": "our DFT code", "structure_from": "r²SCAN0", "calculation": "small strains in a hybrid", "notes": ["Our DFT code strained the relaxed crystal in r²SCAN0. Its stresses are corrected for a coarse k-mesh by runs of r²SCAN."], "caution": "Some of these results are doubtful; see the notes after them.", "values": {"bulk modulus": 253, "isotropic shear modulus": 210, "isotropic Young's modulus": 494, "isotropic Poisson's ratio": 0.175, "elastic constant C₁₁": 541, "elastic constant C₄₄": 207}, "minus_measured": {"bulk modulus": 11, "isotropic shear modulus": 15, "isotropic Young's modulus": 33, "isotropic Poisson's ratio": 0.009, "elastic constant C₁₁": 41, "elastic constant C₄₄": 27}, "vCPU_hours": 3.4, "longest_run": "Our DFT code, r²SCAN0 single point for the elastic constants (2 atoms, 14×14×14 k-mesh): 5.5 min on 16 vCPUs (Intel Xeon)", "notes_on_the_results": {"notes": ["With 2,744 k-points on the coarse mesh in place of 1,728, the bulk and shear moduli are 254 and 212 GPa, and single strains' stiffnesses move by up to 1%."]}}, {"method": "r²SCANh", "program": "our DFT code", "structure_from": "r²SCANh", "calculation": "small strains in a hybrid", "notes": ["Our DFT code strained the relaxed crystal in r²SCANh. Its stresses are corrected for a coarse k-mesh by runs of r²SCAN."], "caution": "Some of these results are doubtful; see the notes after them.", "values": {"bulk modulus": 249, "isotropic shear modulus": 202, "isotropic Young's modulus": 477, "isotropic Poisson's ratio": 0.181, "elastic constant C₁₁": 530, "elastic constant C₄₄": 197}, "minus_measured": {"bulk modulus": 7, "isotropic shear modulus": 7, "isotropic Young's modulus": 16, "isotropic Poisson's ratio": 0.015, "elastic constant C₁₁": 30, "elastic constant C₄₄": 17}, "vCPU_hours": 3.5, "longest_run": "Our DFT code, r²SCANh single point for the elastic constants (2 atoms, 14×14×14 k-mesh): 4.2 min on 16 vCPUs (Intel Xeon)", "notes_on_the_results": {"notes": ["With 2,744 k-points on the coarse mesh in place of 1,728, the bulk and shear moduli are 249 and 202 GPa, and single strains' stiffnesses move by up to 1%."]}}], "the RPA": [{"method": "RPA", "program": "VASP 6.6.1; our DFT code", "structure_from": "r²SCAN", "calculation": "the RPA on the bulk modulus", "uncertainty_of_the_calculation": {"bulk modulus": 17}, "values": {"bulk modulus": 244}, "minus_measured": {"bulk modulus": 2}}]}, "without_a_value": [{"methods": ["AFQMC on the volume, on r²SCAN in our DFT code"], "why": "Our set-up doesn't run it: AFQMC isn't set up for Hf, for want of an atomic dataset with which its Hartree–Fock and RPA parts are known to be sound."}], "notes_on_the_results": {"notes_on_several_methods": [{"methods": ["B3LYP", "HSE06", "HSE06+D3", "HSEsol", "PBE0", "r²SCAN0", "r²SCANh"], "note": "r²SCAN has next to no gap there, so that correction is rough."}]}}